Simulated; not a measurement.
{"formula": "LiNO3", "space_group": "R-3c", "property": "formation and cohesive energy", "units": {"formation energy": "eV per atom", "cohesive energy": "eV per atom"}, "notes": ["A measured enthalpy of formation is usually for about 298 K, and from the elements in their standard states. It includes zero-point motion and the heat that the compound and its elements take up from 0 K, which a calculated formation energy leaves out.", "The starting structure is a calculated one from the Materials Project, with 10 atoms in the primitive cell.", "A method without structure_from relaxed the crystal itself. Its time sums all of its runs on this crystal, with any search of magnetic orders. A method with structure_from starts from that ground state, whose runs its time leaves out, and so does one with relaxed_again_from, which then relaxes the crystal by its own method. Runs on elements and free atoms, which many crystals share, are mostly left out too. Machines differ, so like runs' times can differ severalfold. K-points are counted before symmetry."], "measured": [{"quantity": "enthalpy of formation", "value": -1.001, "conditions": "at 298 K, from a table of recommended values, taken here to be of the form with space group R-3c", "source": "assessed by Wagman et al., NBS Technical Note 270-8, 1981"}, {"quantity": "cohesive energy", "value": 3.86, "conditions": "as an enthalpy, which we made from the first enthalpy of formation above and the elements' measured enthalpies of atomisation at 298 K", "source": "for the elements, Cox et al., CODATA Key Values for Thermodynamics, 1989", "remark": "Vibrations, and the free atoms' spin–orbit coupling, usually put such a value below the cohesive energy that is calculated without them, most of all with light or with heavy elements."}], "calculated": {"learned potentials": [{"method": "MACE-MPA-0 (a learned potential that was trained on PBE), at its own relaxed structure and not DFT's", "program": "UPET 0.3.1; MACE 0.3.16; ASE 3.30", "values": {"formation energy": -0.908}, "minus_measured": {"formation energy": 0.093}, "vCPU_hours": 0.41, "longest_run": "The learned potentials MACE-MPA-0, PET-MAD, PET-OMat and PET-OMATPES, relaxation in each (16 atoms): 55 s on 4 vCPUs (AMD EPYC)", "time_is_shared_with": ["PET-MAD", "PET-OMATPES", "PET-OMat"]}, {"method": "PET-MAD (a learned potential that was trained on r²SCAN), at its own relaxed structure and not DFT's", "program": "UPET 0.3.1; MACE 0.3.16; ASE 3.30", "values": {"formation energy": -1.032}, "minus_measured": {"formation energy": -0.031}, "vCPU_hours": 0.41, "longest_run": "The learned potentials MACE-MPA-0, PET-MAD, PET-OMat and PET-OMATPES, relaxation in each (16 atoms): 55 s on 4 vCPUs (AMD EPYC)", "time_is_shared_with": ["PET-OMATPES", "PET-OMat", "MACE-MPA-0"]}, {"method": "PET-OMat (a learned potential that was trained on PBE), at its own relaxed structure and not DFT's", "program": "UPET 0.3.1; MACE 0.3.16; ASE 3.30", "values": {"formation energy": -0.973}, "minus_measured": {"formation energy": 0.028}, "vCPU_hours": 0.41, "longest_run": "The learned potentials MACE-MPA-0, PET-MAD, PET-OMat and PET-OMATPES, relaxation in each (16 atoms): 55 s on 4 vCPUs (AMD EPYC)", "time_is_shared_with": ["PET-MAD", "PET-OMATPES", "MACE-MPA-0"]}, {"method": "PET-OMATPES (a learned potential that was trained on r²SCAN), at its own relaxed structure and not DFT's", "program": "UPET 0.3.1; MACE 0.3.16; ASE 3.30", "values": {"formation energy": -0.992}, "minus_measured": {"formation energy": 0.009}, "vCPU_hours": 0.41, "longest_run": "The learned potentials MACE-MPA-0, PET-MAD, PET-OMat and PET-OMATPES, relaxation in each (16 atoms): 55 s on 4 vCPUs (AMD EPYC)", "time_is_shared_with": ["PET-MAD", "PET-OMat", "MACE-MPA-0"]}], "the local density approximation": [{"method": "LDA", "program": "our DFT code", "notes": ["Its PAW files were made for PBE, and in tests two programs' LDA formation energies typically differed by 0.01 eV per atom, and by 0.02 in oxides."], "values": {"formation energy": -1.344}, "minus_measured": {"formation energy": -0.343}, "vCPU_hours": 0.024, "longest_run": "Our DFT code, LDA relaxation (10 atoms, 100 k-points, 6 steps): 4 s on 4 vCPUs (AMD EPYC)"}], "GGAs": [{"method": "BLYP", "program": "our DFT code", "values": {"formation energy": -0.912}, "minus_measured": {"formation energy": 0.089}, "vCPU_hours": 0.027, "longest_run": "Our DFT code, BLYP single point with band energies (10 atoms, 108 k-points, bands at 91 k-points): 5 s on 4 vCPUs (AMD EPYC)"}, {"method": "PBE", "program": "VASP 6.6.1", "values": {"formation energy": -0.973}, "minus_measured": {"formation energy": 0.028}}, {"method": "PBE", "program": "our DFT code", "values": {"formation energy": -0.967}, "minus_measured": {"formation energy": 0.034}, "vCPU_hours": 0.023, "longest_run": "Our DFT code, PBE relaxation (10 atoms, 108 k-points, 7 steps): 4 s on 4 vCPUs (AMD EPYC)"}, {"method": "PBEsol", "program": "our DFT code", "values": {"formation energy": -1.084}, "minus_measured": {"formation energy": -0.083}, "vCPU_hours": 0.023, "longest_run": "Our DFT code, PBEsol relaxation (10 atoms, 108 k-points, 5 steps): 4 s on 4 vCPUs (AMD EPYC)"}, {"method": "PBEsol", "program": "VASP 6.6.1", "values": {"formation energy": -1.091}, "minus_measured": {"formation energy": -0.09}}, {"method": "revPBE", "program": "our DFT code", "values": {"formation energy": -0.823}, "minus_measured": {"formation energy": 0.178}, "vCPU_hours": 0.028, "longest_run": "Our DFT code, revPBE relaxation (10 atoms, 108 k-points, 7 steps): 4 s on 4 vCPUs (AMD EPYC)"}, {"method": "RPBE", "program": "our DFT code", "values": {"formation energy": -0.822}, "minus_measured": {"formation energy": 0.179}, "vCPU_hours": 0.028, "longest_run": "Our DFT code, RPBE relaxation (10 atoms, 108 k-points, 7 steps): 4 s on 4 vCPUs (AMD EPYC)"}], "GGAs with dispersion forces": [{"method": "BEEF-vdW", "program": "VASP 6.6.1", "values": {"formation energy": -0.954}, "minus_measured": {"formation energy": 0.047}}, {"method": "optB86b-vdW", "program": "VASP 6.6.1", "values": {"formation energy": -1.107}, "minus_measured": {"formation energy": -0.106}}, {"method": "optB88-vdW", "program": "VASP 6.6.1", "values": {"formation energy": -1.116}, "minus_measured": {"formation energy": -0.115}}, {"method": "PBE+D3", "program": "our DFT code", "values": {"formation energy": -1.034}, "minus_measured": {"formation energy": -0.033}, "vCPU_hours": 0.026, "longest_run": "Our DFT code, PBE+D3 relaxation (10 atoms, 108 k-points, 7 steps): 4 s on 4 vCPUs (AMD EPYC)"}, {"method": "rev-vdW-DF2", "program": "VASP 6.6.1", "values": {"formation energy": -1.086}, "minus_measured": {"formation energy": -0.085}}, {"method": "revPBE+D3", "program": "our DFT code", "values": {"formation energy": -0.947}, "minus_measured": {"formation energy": 0.054}, "vCPU_hours": 0.026, "longest_run": "Our DFT code, revPBE+D3 relaxation (10 atoms, 108 k-points, 7 steps): 4 s on 4 vCPUs (AMD EPYC)"}, {"method": "rVV10", "program": "VASP 6.6.1", "values": {"formation energy": -1.081}, "minus_measured": {"formation energy": -0.08}}, {"method": "vdW-DF-cx", "program": "VASP 6.6.1", "values": {"formation energy": -1.074}, "minus_measured": {"formation energy": -0.073}}, {"method": "vdW-DF2", "program": "VASP 6.6.1", "values": {"formation energy": -1.029}, "minus_measured": {"formation energy": -0.028}}, {"method": "vdW-DF3-opt2", "program": "VASP 6.6.1", "values": {"formation energy": -1.124}, "minus_measured": {"formation energy": -0.123}}, {"method": "BEEF-vdW, with its ensemble's spread", "program": "VASP 6.6.1", "relaxed_again_from": "r²SCAN", "uncertainty_of_the_calculation": {"formation energy": 0.12}, "values": {"formation energy": -0.954}, "minus_measured": {"formation energy": 0.047}}], "meta-GGAs": [{"method": "LAK", "program": "VASP 6.6.1", "values": {"formation energy": -1.053}, "minus_measured": {"formation energy": -0.052}}, {"method": "MS2", "program": "VASP 6.6.1", "values": {"formation energy": -0.953}, "minus_measured": {"formation energy": 0.048}}, {"method": "r²SCAN", "program": "our DFT code", "values": {"formation energy": -1.028, "cohesive energy": 4.01}, "minus_measured": {"formation energy": -0.027, "cohesive energy": 0.15}, "vCPU_hours": 0.028, "longest_run": "Our DFT code, r²SCAN single point with band energies (10 atoms, 108 k-points, bands at 92 k-points): 5 s on 4 vCPUs (AMD EPYC)"}, {"method": "r²SCAN", "program": "VASP 6.6.1", "values": {"formation energy": -1.029, "cohesive energy": 3.98}, "minus_measured": {"formation energy": -0.028, "cohesive energy": 0.12}}, {"method": "r²SCAN", "program": "ABINIT 10.8.3", "notes": ["With this program's PAW files, the formation energies of some oxides, nitrides and fluorides lay 0.04 to 0.07 eV per atom from another program's in tests."], "values": {"formation energy": -1.031}, "minus_measured": {"formation energy": -0.03}}, {"method": "r²SCAN+D3", "program": "our DFT code", "values": {"formation energy": -1.064}, "minus_measured": {"formation energy": -0.063}, "vCPU_hours": 0.03, "longest_run": "Our DFT code, r²SCAN+D3 single point with band energies (10 atoms, 100 k-points, bands at 92 k-points): 5 s on 4 vCPUs (AMD EPYC)"}, {"method": "r²SCAN+D4", "program": "our DFT code", "values": {"formation energy": -1.066}, "minus_measured": {"formation energy": -0.065}, "vCPU_hours": 0.029, "longest_run": "Our DFT code, r²SCAN+D4 relaxation (10 atoms, 108 k-points, 6 steps): 5 s on 4 vCPUs (AMD EPYC)"}, {"method": "r²SCAN+rVV10", "program": "our DFT code", "values": {"formation energy": -1.086, "cohesive energy": 4.08}, "minus_measured": {"formation energy": -0.085, "cohesive energy": 0.22}, "vCPU_hours": 0.031, "longest_run": "Our DFT code, r²SCAN+rVV10 relaxation (10 atoms, 108 k-points, 6 steps): 5 s on 4 vCPUs (AMD EPYC)"}, {"method": "SCAN", "program": "VASP 6.6.1", "values": {"formation energy": -1.048}, "minus_measured": {"formation energy": -0.047}}], "hybrid functionals": [{"method": "B3LYP", "program": "our DFT code", "values": {"formation energy": -0.943}, "minus_measured": {"formation energy": 0.058}, "vCPU_hours": 0.15, "longest_run": "Our DFT code, B3LYP relaxation (10 atoms, 50 k-points, 7 steps): 16 s on 16 vCPUs (Intel Xeon)"}, {"method": "HSE06", "program": "our DFT code", "values": {"formation energy": -0.95}, "minus_measured": {"formation energy": 0.051}, "vCPU_hours": 0.2, "longest_run": "Our DFT code, HSE06 relaxation (10 atoms, 50 k-points, 6 steps): 25 s on 16 vCPUs (AMD EPYC)"}, {"method": "HSE06", "program": "VASP 6.6.1", "values": {"formation energy": -0.957}, "minus_measured": {"formation energy": 0.044}}, {"method": "HSE06+D3", "program": "our DFT code", "values": {"formation energy": -1.01}, "minus_measured": {"formation energy": -0.009}, "vCPU_hours": 0.13, "longest_run": "Our DFT code, HSE06+D3 relaxation (10 atoms, 50 k-points, 6 steps): 13 s on 16 vCPUs (AMD EPYC)"}, {"method": "HSEsol", "program": "our DFT code", "values": {"formation energy": -1.044}, "minus_measured": {"formation energy": -0.043}, "vCPU_hours": 0.2, "longest_run": "Our DFT code, HSEsol relaxation (10 atoms, 50 k-points, 5 steps): 26 s on 16 vCPUs (Intel Xeon)"}, {"method": "PBE0", "program": "our DFT code", "values": {"formation energy": -0.951}, "minus_measured": {"formation energy": 0.05}, "vCPU_hours": 0.15, "longest_run": "Our DFT code, PBE0 relaxation (10 atoms, 50 k-points, 7 steps): 17 s on 16 vCPUs (Intel Xeon)"}, {"method": "r²SCAN0", "program": "our DFT code", "values": {"formation energy": -0.991}, "minus_measured": {"formation energy": 0.01}, "vCPU_hours": 0.17, "longest_run": "Our DFT code, r²SCAN0 relaxation (10 atoms, 50 k-points, 7 steps): 24 s on 16 vCPUs (Intel Xeon)"}, {"method": "r²SCANh", "program": "our DFT code", "values": {"formation energy": -1.012}, "minus_measured": {"formation energy": -0.011}, "vCPU_hours": 0.14, "longest_run": "Our DFT code, r²SCANh relaxation (10 atoms, 50 k-points, 6 steps): 15 s on 16 vCPUs (AMD EPYC)"}], "the RPA": [{"method": "RPA", "program": "VASP 6.6.1", "structure_from": "r²SCAN", "uncertainty_of_the_calculation": {"formation energy": 0.03, "cohesive energy": 0.05}, "notes": ["The RPA's orbitals, r²SCAN's and not PBEsol's, were chosen here partly because they matched measured energies and volumes slightly better, in tests that may have included this crystal."], "values": {"formation energy": -0.96, "cohesive energy": 3.67}, "minus_measured": {"formation energy": 0.04, "cohesive energy": -0.19}}], "quantum Monte Carlo and coupled clusters": [{"method": "AFQMC", "program": "Our DFT code; VASP 6.6.1", "structure_from": "r²SCAN", "uncertainty_of_the_calculation": {"cohesive energy": 0.08}, "notes": ["Our DFT code calculated the energy by auxiliary-field quantum Monte Carlo (AFQMC) for the structure that r²SCAN relaxed, in a supercell of 10 atoms at one k-point, with a basis made from PBEsol's orbitals. VASP carried it to the infinite crystal by the random-phase approximation (RPA) on Hartree–Fock orbitals."], "values": {"cohesive energy": 3.92}, "minus_measured": {"cohesive energy": 0.06}}, {"method": "diffusion Monte Carlo", "program": "QMCPACK 4.4.0; Quantum ESPRESSO 7.5", "structure_from": "r²SCAN", "uncertainty_of_the_calculation": {"cohesive energy": 0.07}, "values": {"cohesive energy": 3.82}, "minus_measured": {"cohesive energy": -0.04}, "notes_on_the_results": {"notes": ["This set-up makes bonds among N, O and F atoms too weak, so the cohesive energy of LiNO₃ may be up to 0.14 eV per atom too low, beyond its error."]}}]}, "without_a_value": [{"methods": ["AM05 in VASP"], "why": "It ran, and gave no value of this that we count. Its report says: Elemental O couldn't be calculated in AM05, so there is no formation energy."}, {"methods": ["revTPSS in VASP"], "why": "Our set-up doesn't run it."}, {"methods": ["r²SCAN-L in VASP"], "why": "Our set-up doesn't run it."}, {"methods": ["OFR2 in VASP"], "why": "Our set-up doesn't run it."}]}